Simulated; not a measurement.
{"formula": "CdGeAs2", "space_group": "I-42d", "property": "sound and Debye temperature", "units": {"Debye temperature": "K"}, "notes": ["The starting structure is a calculated one from the Materials Project, with 8 atoms in the primitive cell.", "A method without structure_from relaxed the crystal itself. Its time sums all of its runs on this crystal, with any search of magnetic orders. A method with structure_from starts from that ground state, whose runs its time leaves out, and so does one with relaxed_again_from, which then relaxes the crystal by its own method. Runs on elements and free atoms, which many crystals share, are mostly left out too. Machines differ, so like runs' times can differ severalfold. K-points are counted before symmetry."], "measured": [{"quantity": "Debye temperature", "value": 241, "conditions": "from the heat capacity", "source": "quoted by Toher et al., arXiv:1611.05714, 2016"}], "calculated": {"the local density approximation": [{"method": "LDA, from the elastic constants", "program": "our DFT code", "structure_from": "LDA", "calculation": "Christoffel's equation for sound", "values": {"Debye temperature": 265}, "minus_measured": {"Debye temperature": 24}, "vCPU_hours": 1.5, "longest_run": "Our DFT code, LDA relaxation in a fixed cell for the elastic constants (8 atoms, 12×12×12 k-mesh, 4 steps): 2.6 min on 16 vCPUs (Intel Xeon)"}], "GGAs": [{"method": "AM05, from the elastic constants", "program": "VASP 6.6.1", "structure_from": "AM05", "calculation": "Christoffel's equation for sound", "values": {"Debye temperature": 260}, "minus_measured": {"Debye temperature": 19}}, {"method": "BLYP, from the elastic constants", "program": "our DFT code", "structure_from": "BLYP", "calculation": "Christoffel's equation for sound", "values": {"Debye temperature": 244}, "minus_measured": {"Debye temperature": 3}, "vCPU_hours": 1.4, "longest_run": "Our DFT code, BLYP relaxation in a fixed cell for the elastic constants (8 atoms, 11×11×11 k-mesh, 5 steps): 1.7 min on 16 vCPUs (Intel Xeon)"}, {"method": "PBE, from the elastic constants", "program": "our DFT code", "structure_from": "PBE", "calculation": "Christoffel's equation for sound", "values": {"Debye temperature": 250}, "minus_measured": {"Debye temperature": 9}, "vCPU_hours": 1.2, "longest_run": "Our DFT code, PBE relaxation in a fixed cell for the elastic constants (8 atoms, 11×11×11 k-mesh, 4 steps): 74 s on 16 vCPUs (AMD EPYC)"}, {"method": "PBEsol, from the elastic constants", "program": "our DFT code", "structure_from": "PBEsol", "calculation": "Christoffel's equation for sound", "values": {"Debye temperature": 257}, "minus_measured": {"Debye temperature": 16}, "vCPU_hours": 1.2, "longest_run": "Our DFT code, PBEsol relaxation in a fixed cell for the elastic constants (8 atoms, 12×12×12 k-mesh, 4 steps): 91 s on 16 vCPUs (AMD EPYC)"}, {"method": "revPBE, from the elastic constants", "program": "our DFT code", "structure_from": "revPBE", "calculation": "Christoffel's equation for sound", "values": {"Debye temperature": 247}, "minus_measured": {"Debye temperature": 6}, "vCPU_hours": 1.0, "longest_run": "Our DFT code, revPBE relaxation in a fixed cell for the elastic constants (8 atoms, 11×11×11 k-mesh, 4 steps): 72 s on 16 vCPUs (AMD EPYC)"}, {"method": "RPBE, from the elastic constants", "program": "our DFT code", "structure_from": "RPBE", "calculation": "Christoffel's equation for sound", "values": {"Debye temperature": 246}, "minus_measured": {"Debye temperature": 5}, "vCPU_hours": 1.6, "longest_run": "Our DFT code, RPBE relaxation in a fixed cell for the elastic constants (8 atoms, 11×11×11 k-mesh, 4 steps): 2.7 min on 16 vCPUs (Intel Xeon)"}], "GGAs with dispersion forces": [{"method": "BEEF-vdW, from the elastic constants", "program": "VASP 6.6.1", "structure_from": "BEEF-vdW", "calculation": "Christoffel's equation for sound", "values": {"Debye temperature": 245}, "minus_measured": {"Debye temperature": 4}}, {"method": "optB86b-vdW, from the elastic constants", "program": "VASP 6.6.1", "structure_from": "optB86b-vdW", "calculation": "Christoffel's equation for sound", "values": {"Debye temperature": 249}, "minus_measured": {"Debye temperature": 8}}, {"method": "optB88-vdW, from the elastic constants", "program": "VASP 6.6.1", "structure_from": "optB88-vdW", "calculation": "Christoffel's equation for sound", "values": {"Debye temperature": 247}, "minus_measured": {"Debye temperature": 6}}, {"method": "PBE+D3, from the elastic constants", "program": "our DFT code", "structure_from": "PBE+D3", "calculation": "Christoffel's equation for sound", "values": {"Debye temperature": 251}, "minus_measured": {"Debye temperature": 10}, "vCPU_hours": 1.7, "longest_run": "Our DFT code, PBE+D3 relaxation in a fixed cell for the elastic constants (8 atoms, 12×12×12 k-mesh, 5 steps): 2.2 min on 16 vCPUs (AMD EPYC)"}, {"method": "rev-vdW-DF2, from the elastic constants", "program": "VASP 6.6.1", "structure_from": "rev-vdW-DF2", "calculation": "Christoffel's equation for sound", "values": {"Debye temperature": 249}, "minus_measured": {"Debye temperature": 8}}, {"method": "revPBE+D3, from the elastic constants", "program": "our DFT code", "structure_from": "revPBE+D3", "calculation": "Christoffel's equation for sound", "values": {"Debye temperature": 247}, "minus_measured": {"Debye temperature": 6}, "vCPU_hours": 1.9, "longest_run": "Our DFT code, revPBE+D3 relaxation in a fixed cell for the elastic constants (8 atoms, 12×12×12 k-mesh, 7 steps): 2.2 min on 16 vCPUs (AMD EPYC)"}, {"method": "rVV10, from the elastic constants", "program": "VASP 6.6.1", "structure_from": "rVV10", "calculation": "Christoffel's equation for sound", "values": {"Debye temperature": 240}, "minus_measured": {"Debye temperature": -1}}, {"method": "vdW-DF-cx, from the elastic constants", "program": "VASP 6.6.1", "structure_from": "vdW-DF-cx", "calculation": "Christoffel's equation for sound", "values": {"Debye temperature": 251}, "minus_measured": {"Debye temperature": 10}}, {"method": "vdW-DF2, from the elastic constants", "program": "VASP 6.6.1", "structure_from": "vdW-DF2", "calculation": "Christoffel's equation for sound", "values": {"Debye temperature": 228}, "minus_measured": {"Debye temperature": -13}}, {"method": "vdW-DF3-opt2, from the elastic constants", "program": "VASP 6.6.1", "structure_from": "vdW-DF3-opt2", "calculation": "Christoffel's equation for sound", "values": {"Debye temperature": 250}, "minus_measured": {"Debye temperature": 9}}], "meta-GGAs": [{"method": "LAK, from the elastic constants", "program": "VASP 6.6.1", "structure_from": "LAK", "calculation": "Christoffel's equation for sound", "values": {"Debye temperature": 256}, "minus_measured": {"Debye temperature": 15}}, {"method": "MS2, from the elastic constants", "program": "VASP 6.6.1", "structure_from": "MS2", "calculation": "Christoffel's equation for sound", "values": {"Debye temperature": 264}, "minus_measured": {"Debye temperature": 23}}, {"method": "OFR2, from the elastic constants", "program": "VASP 6.6.1", "structure_from": "OFR2", "calculation": "Christoffel's equation for sound", "values": {"Debye temperature": 261}, "minus_measured": {"Debye temperature": 20}}, {"method": "revTPSS, from the elastic constants", "program": "VASP 6.6.1", "structure_from": "revTPSS", "calculation": "Christoffel's equation for sound", "values": {"Debye temperature": 247}, "minus_measured": {"Debye temperature": 6}}, {"method": "r²SCAN+D3, from the elastic constants", "program": "our DFT code", "structure_from": "r²SCAN+D3", "calculation": "Christoffel's equation for sound", "values": {"Debye temperature": 267}, "minus_measured": {"Debye temperature": 26}, "vCPU_hours": 2.7, "longest_run": "Our DFT code, r²SCAN+D3 relaxation in a fixed cell for the elastic constants (8 atoms, 12×12×12 k-mesh, 4 steps): 4.5 min on 16 vCPUs (AMD EPYC)"}, {"method": "r²SCAN+D4, from the elastic constants", "program": "our DFT code", "structure_from": "r²SCAN+D4", "calculation": "Christoffel's equation for sound", "values": {"Debye temperature": 267}, "minus_measured": {"Debye temperature": 26}, "vCPU_hours": 2.7, "longest_run": "Our DFT code, r²SCAN+D4 relaxation in a fixed cell for the elastic constants (8 atoms, 12×12×12 k-mesh, 4 steps): 3.1 min on 16 vCPUs (Intel Xeon)"}, {"method": "r²SCAN+rVV10, from the elastic constants", "program": "our DFT code", "structure_from": "r²SCAN+rVV10", "calculation": "Christoffel's equation for sound", "values": {"Debye temperature": 265}, "minus_measured": {"Debye temperature": 24}, "vCPU_hours": 3.2, "longest_run": "Our DFT code, r²SCAN+rVV10 relaxation in a fixed cell for the elastic constants (8 atoms, 12×12×12 k-mesh, 4 steps): 5.5 min on 16 vCPUs (Intel Xeon)"}, {"method": "r²SCAN, from the elastic constants", "program": "our DFT code", "structure_from": "r²SCAN", "calculation": "Christoffel's equation for sound", "values": {"Debye temperature": 266}, "minus_measured": {"Debye temperature": 25}, "vCPU_hours": 3.1, "longest_run": "Our DFT code, r²SCAN relaxation in a fixed cell for the elastic constants (8 atoms, 12×12×12 k-mesh, 4 steps): 5.1 min on 16 vCPUs (Intel Xeon)"}, {"method": "r²SCAN, from the elastic constants", "program": "VASP 6.6.1", "structure_from": "r²SCAN", "calculation": "Christoffel's equation for sound", "values": {"Debye temperature": 266}, "minus_measured": {"Debye temperature": 25}}, {"method": "SCAN, from the elastic constants", "program": "VASP 6.6.1", "structure_from": "SCAN", "calculation": "Christoffel's equation for sound", "values": {"Debye temperature": 267}, "minus_measured": {"Debye temperature": 26}}], "hybrid functionals": [{"method": "B3LYP, from the polycrystal's moduli", "program": "our DFT code", "structure_from": "B3LYP", "calculation": "small strains in a hybrid", "caution": "Some of these results are doubtful; see the notes after them.", "values": {"Debye temperature": 266}, "minus_measured": {"Debye temperature": 25}, "vCPU_hours": 14, "longest_run": "Our DFT code, B3LYP relaxation in a fixed cell for the elastic constants (8 atoms, 75 k-points, 5 steps): 15 min on 16 vCPUs (Intel Xeon)", "notes_on_the_results": {"notes": ["Our DFT code strained the relaxed crystal in B3LYP. Its stresses aren't corrected for its coarse k-mesh, since r²SCAN's gap is so narrow that a strain may close it."]}}, {"method": "HSE06+D3, from the polycrystal's moduli", "program": "our DFT code", "structure_from": "HSE06+D3", "calculation": "small strains in HSE06", "notes": ["Our DFT code strained the relaxed crystal in HSE06+D3. Its stresses are corrected for a coarse k-mesh by runs of r²SCAN+rVV10."], "values": {"Debye temperature": 276}, "minus_measured": {"Debye temperature": 35}, "vCPU_hours": 11, "longest_run": "Our DFT code, HSE06+D3 relaxation in a fixed cell for the elastic constants (8 atoms, 75 k-points, 4 steps): 8.7 min on 16 vCPUs (AMD EPYC)"}, {"method": "HSE06, from the polycrystal's moduli", "program": "our DFT code", "structure_from": "HSE06", "calculation": "small strains in HSE06", "notes": ["Our DFT code strained the relaxed crystal in HSE06. Its stresses are corrected for a coarse k-mesh by runs of r²SCAN."], "caution": "Some of these results are doubtful; see the notes after them.", "values": {"Debye temperature": 274}, "minus_measured": {"Debye temperature": 33}, "vCPU_hours": 11, "longest_run": "Our DFT code, HSE06 relaxation in a fixed cell for the elastic constants (8 atoms, 75 k-points, 2 steps): 6.0 min on 16 vCPUs (Intel Xeon)", "notes_on_the_results": {"notes": ["r²SCAN has next to no gap there, so that correction is rough.", "With 125 k-points on the coarse mesh in place of 75, the bulk and shear moduli are 61.7 and 32.3 GPa, and single strains' stiffnesses move by up to 1%."]}}, {"method": "HSEsol, from the polycrystal's moduli", "program": "our DFT code", "structure_from": "HSEsol", "calculation": "small strains in a hybrid", "notes": ["Our DFT code strained the relaxed crystal in HSEsol. Its stresses are corrected for a coarse k-mesh by runs of r²SCAN."], "values": {"Debye temperature": 279}, "minus_measured": {"Debye temperature": 38}, "vCPU_hours": 12, "longest_run": "Our DFT code, HSEsol relaxation in a fixed cell for the elastic constants (8 atoms, 75 k-points, 4 steps): 9.1 min on 16 vCPUs (Intel Xeon)"}, {"method": "PBE0, from the polycrystal's moduli", "program": "our DFT code", "structure_from": "PBE0", "calculation": "small strains in a hybrid", "caution": "Some of these results are doubtful; see the notes after them.", "values": {"Debye temperature": 277}, "minus_measured": {"Debye temperature": 36}, "vCPU_hours": 10, "longest_run": "Our DFT code, PBE0 relaxation in a fixed cell for the elastic constants (8 atoms, 75 k-points, 6 steps): 11 min on 16 vCPUs (Intel Xeon)", "notes_on_the_results": {"notes": ["Our DFT code strained the relaxed crystal in PBE0. Its stresses aren't corrected for its coarse k-mesh, since r²SCAN's gap is so narrow that a strain may close it."]}}, {"method": "r²SCAN0, from the polycrystal's moduli", "program": "our DFT code", "structure_from": "r²SCAN0", "calculation": "small strains in a hybrid", "caution": "Some of these results are doubtful; see the notes after them.", "values": {"Debye temperature": 285}, "minus_measured": {"Debye temperature": 44}, "vCPU_hours": 7.6, "longest_run": "Our DFT code, r²SCAN0 relaxation in a fixed cell for the elastic constants (8 atoms, 75 k-points, 5 steps): 7.5 min on 16 vCPUs (AMD EPYC)", "notes_on_the_results": {"notes": ["Our DFT code strained the relaxed crystal in r²SCAN0. Its stresses aren't corrected for its coarse k-mesh, since r²SCAN's gap is so narrow that a strain may close it."]}}, {"method": "r²SCANh, from the polycrystal's moduli", "program": "our DFT code", "structure_from": "r²SCANh", "calculation": "small strains in a hybrid", "caution": "Some of these results are doubtful; see the notes after them.", "values": {"Debye temperature": 276}, "minus_measured": {"Debye temperature": 35}, "vCPU_hours": 6.8, "longest_run": "Our DFT code, r²SCANh relaxation in a fixed cell for the elastic constants (8 atoms, 75 k-points, 5 steps): 8.6 min on 16 vCPUs (Intel Xeon)", "notes_on_the_results": {"notes": ["Our DFT code strained the relaxed crystal in r²SCANh. Its stresses aren't corrected for its coarse k-mesh, since r²SCAN's gap is so narrow that a strain may close it."]}}]}}